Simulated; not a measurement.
{"formula": "BaZrO3", "space_group": "Pm-3m", "property": "formation and cohesive energy", "units": {"formation energy": "eV per atom", "cohesive energy": "eV per atom"}, "notes": ["A measured enthalpy of formation is usually for about 298 K, and from the elements in their standard states. It includes zero-point motion and the heat that the compound and its elements take up from 0 K, which a calculated formation energy leaves out.", "The measured volume is a single paper's, mostly at room temperature, and other papers' can differ from it by 1 or 2%.", "The starting structure is a measured one from the Crystallography Open Database, with 5 atoms in the primitive cell.", "A method without structure_from relaxed the crystal itself. Its time sums all of its runs on this crystal, with any search of magnetic orders. A method with structure_from starts from that ground state, whose runs its time leaves out, and so does one with relaxed_again_from, which then relaxes the crystal by its own method. Runs on elements and free atoms, which many crystals share, are mostly left out too. Machines differ, so like runs' times can differ severalfold. K-points are counted before symmetry."], "measured": [{"quantity": "enthalpy of formation", "value": -3.689, "conditions": "at room temperature, taken here to be of the form with space group Pm-3m", "source": "quoted by Friedrich et al., arXiv:1811.08952, 2018"}, {"quantity": "cohesive energy", "value": 6.86, "conditions": "as an enthalpy, which we made from the first enthalpy of formation above and the elements' measured enthalpies of atomisation at 298 K", "source": "for the elements, McBride et al., NASA Glenn Coefficients for Calculating Thermodynamic Properties of Individual Species, 2002; Cox et al., CODATA Key Values for Thermodynamics, 1989", "remark": "Vibrations, and the free atoms' spin–orbit coupling, usually put such a value below the cohesive energy that is calculated without them, most of all with light or with heavy elements."}], "calculated": {"learned potentials": [{"method": "MACE-MPA-0 (a learned potential that was trained on PBE), at its own relaxed structure and not DFT's", "program": "UPET 0.3.1; MACE 0.3.16; ASE 3.30", "values": {"formation energy": -3.168}, "minus_measured": {"formation energy": 0.521}, "vCPU_hours": 0.53, "longest_run": "The learned potentials MACE-MPA-0, PET-MAD, PET-OMat and PET-OMATPES, relaxation in each (8 atoms): 48 s on 4 vCPUs (AMD EPYC)", "time_is_shared_with": ["PET-MAD", "PET-OMATPES", "PET-OMat"]}, {"method": "PET-MAD (a learned potential that was trained on r²SCAN), at its own relaxed structure and not DFT's", "program": "UPET 0.3.1; MACE 0.3.16; ASE 3.30", "values": {"formation energy": -3.611}, "minus_measured": {"formation energy": 0.078}, "vCPU_hours": 0.53, "longest_run": "The learned potentials MACE-MPA-0, PET-MAD, PET-OMat and PET-OMATPES, relaxation in each (8 atoms): 48 s on 4 vCPUs (AMD EPYC)", "time_is_shared_with": ["PET-OMATPES", "PET-OMat", "MACE-MPA-0"]}, {"method": "PET-OMat (a learned potential that was trained on PBE), at its own relaxed structure and not DFT's", "program": "UPET 0.3.1; MACE 0.3.16; ASE 3.30", "values": {"formation energy": -3.281}, "minus_measured": {"formation energy": 0.408}, "vCPU_hours": 0.53, "longest_run": "The learned potentials MACE-MPA-0, PET-MAD, PET-OMat and PET-OMATPES, relaxation in each (8 atoms): 48 s on 4 vCPUs (AMD EPYC)", "time_is_shared_with": ["PET-MAD", "PET-OMATPES", "MACE-MPA-0"]}, {"method": "PET-OMATPES (a learned potential that was trained on r²SCAN), at its own relaxed structure and not DFT's", "program": "UPET 0.3.1; MACE 0.3.16; ASE 3.30", "values": {"formation energy": -3.623}, "minus_measured": {"formation energy": 0.066}, "vCPU_hours": 0.53, "longest_run": "The learned potentials MACE-MPA-0, PET-MAD, PET-OMat and PET-OMATPES, relaxation in each (8 atoms): 48 s on 4 vCPUs (AMD EPYC)", "time_is_shared_with": ["PET-MAD", "PET-OMat", "MACE-MPA-0"]}], "the local density approximation": [{"method": "LDA", "program": "our DFT code", "notes": ["Its PAW files were made for PBE, and in tests two programs' LDA formation energies typically differed by 0.01 eV per atom, and by 0.02 in oxides."], "values": {"formation energy": -3.654}, "minus_measured": {"formation energy": 0.035}, "volume_above_measured_percent": -3.1, "vCPU_hours": 0.037, "longest_run": "Our DFT code, LDA relaxation (5 atoms, 128 k-points, 4 steps): 15 s on 4 vCPUs (Intel Xeon)"}], "GGAs": [{"method": "BLYP", "program": "our DFT code", "values": {"formation energy": -3.422}, "minus_measured": {"formation energy": 0.267}, "volume_above_measured_percent": 5.8, "vCPU_hours": 0.013, "longest_run": "Our DFT code, BLYP relaxation (5 atoms, 128 k-points, 5 steps): 4 s on 4 vCPUs (Intel Xeon)"}, {"method": "PBE", "program": "VASP 6.6.1", "values": {"formation energy": -3.286}, "minus_measured": {"formation energy": 0.403}, "volume_above_measured_percent": 2.6}, {"method": "PBE", "program": "our DFT code", "values": {"formation energy": -3.282}, "minus_measured": {"formation energy": 0.407}, "volume_above_measured_percent": 2.6, "vCPU_hours": 0.013, "longest_run": "Our DFT code, PBE single point (5 atoms, 128 k-points, spin-polarised): 5 s on 4 vCPUs (Intel Xeon)"}, {"method": "PBEsol", "program": "our DFT code", "values": {"formation energy": -3.379}, "minus_measured": {"formation energy": 0.31}, "volume_above_measured_percent": -0.7, "vCPU_hours": 0.024, "longest_run": "Our DFT code, PBEsol single point (5 atoms, 128 k-points, spin-polarised): 13 s on 4 vCPUs (Intel Xeon)"}, {"method": "PBEsol", "program": "VASP 6.6.1", "values": {"formation energy": -3.387}, "minus_measured": {"formation energy": 0.302}, "volume_above_measured_percent": -0.6}, {"method": "revPBE", "program": "our DFT code", "values": {"formation energy": -3.116}, "minus_measured": {"formation energy": 0.573}, "volume_above_measured_percent": 4.4, "vCPU_hours": 0.02, "longest_run": "Our DFT code, revPBE single point with band energies (5 atoms, 108 k-points, bands at 49 k-points): 6 s on 4 vCPUs (Intel Xeon)"}, {"method": "RPBE", "program": "our DFT code", "values": {"formation energy": -3.098}, "minus_measured": {"formation energy": 0.591}, "volume_above_measured_percent": 5.1, "vCPU_hours": 0.018, "longest_run": "Our DFT code, RPBE single point with band energies (5 atoms, 108 k-points, bands at 4 k-points): 5 s on 4 vCPUs (Intel Xeon)"}], "GGAs with dispersion forces": [{"method": "BEEF-vdW", "program": "VASP 6.6.1", "values": {"formation energy": -3.347}, "minus_measured": {"formation energy": 0.342}, "volume_above_measured_percent": 3.5}, {"method": "optB86b-vdW", "program": "VASP 6.6.1", "values": {"formation energy": -3.528}, "minus_measured": {"formation energy": 0.161}, "volume_above_measured_percent": 0.8}, {"method": "optB88-vdW", "program": "VASP 6.6.1", "values": {"formation energy": -3.62}, "minus_measured": {"formation energy": 0.069}, "volume_above_measured_percent": 1.8}, {"method": "PBE+D3", "program": "our DFT code", "values": {"formation energy": -3.373}, "minus_measured": {"formation energy": 0.316}, "volume_above_measured_percent": 0.9, "vCPU_hours": 0.024, "longest_run": "Our DFT code, PBE+D3 relaxation (5 atoms, 128 k-points, 4 steps): 13 s on 4 vCPUs (Intel Xeon)"}, {"method": "rev-vdW-DF2", "program": "VASP 6.6.1", "values": {"formation energy": -3.51}, "minus_measured": {"formation energy": 0.179}, "volume_above_measured_percent": 1.0}, {"method": "revPBE+D3", "program": "our DFT code", "values": {"formation energy": -3.289}, "minus_measured": {"formation energy": 0.4}, "volume_above_measured_percent": 1.1, "vCPU_hours": 0.02, "longest_run": "Our DFT code, revPBE+D3 single point with band energies (5 atoms, 128 k-points, bands at 49 k-points): 5 s on 4 vCPUs (Intel Xeon)"}, {"method": "rVV10", "program": "VASP 6.6.1", "values": {"formation energy": -3.533}, "minus_measured": {"formation energy": 0.156}, "volume_above_measured_percent": 3.7}, {"method": "vdW-DF-cx", "program": "VASP 6.6.1", "values": {"formation energy": -3.47}, "minus_measured": {"formation energy": 0.219}, "volume_above_measured_percent": -0.1}, {"method": "vdW-DF2", "program": "VASP 6.6.1", "values": {"formation energy": -3.665}, "minus_measured": {"formation energy": 0.024}, "volume_above_measured_percent": 7.3}, {"method": "vdW-DF3-opt2", "program": "VASP 6.6.1", "values": {"formation energy": -3.547}, "minus_measured": {"formation energy": 0.142}, "volume_above_measured_percent": 0.6}, {"method": "BEEF-vdW, with its ensemble's spread", "program": "VASP 6.6.1", "relaxed_again_from": "r²SCAN", "uncertainty_of_the_calculation": {"formation energy": 0.31}, "values": {"formation energy": -3.347}, "minus_measured": {"formation energy": 0.342}}], "meta-GGAs": [{"method": "LAK", "program": "VASP 6.6.1", "values": {"formation energy": -3.601}, "minus_measured": {"formation energy": 0.088}, "volume_above_measured_percent": 3.5}, {"method": "MS2", "program": "VASP 6.6.1", "values": {"formation energy": -3.415}, "minus_measured": {"formation energy": 0.274}, "volume_above_measured_percent": 0.5}, {"method": "revTPSS", "program": "VASP 6.6.1", "notes": ["In our tests this functional took one or more elements, which it isn't run on, to energies that seem too low by over 0.1 eV per atom. A compound could do the same."], "values": {"formation energy": -3.354}, "minus_measured": {"formation energy": 0.335}, "volume_above_measured_percent": 1.2}, {"method": "r²SCAN", "program": "our DFT code", "notes": ["Its formation energy is from bcc Ba (space group Im-3m), ω-Zr (space group P6/mmm, lower in r²SCAN than its usual form) and O₂ molecules."], "values": {"formation energy": -3.596, "cohesive energy": 6.85}, "minus_measured": {"formation energy": 0.093, "cohesive energy": -0.01}, "volume_above_measured_percent": 1.0, "vCPU_hours": 0.05, "longest_run": "Our DFT code, r²SCAN relaxation (5 atoms, 128 k-points, 4 steps): 19 s on 4 vCPUs (Intel Xeon)"}, {"method": "r²SCAN", "program": "VASP 6.6.1", "notes": ["Its formation energy is from bcc Ba (space group Im-3m), ω-Zr (space group P6/mmm, lower in r²SCAN than its usual form) and O₂ molecules."], "values": {"formation energy": -3.605, "cohesive energy": 6.83}, "minus_measured": {"formation energy": 0.084, "cohesive energy": -0.03}, "volume_above_measured_percent": 1.1}, {"method": "r²SCAN", "program": "ABINIT 10.8.3", "notes": ["Its formation energy is from bcc Ba (space group Im-3m), ω-Zr (space group P6/mmm, lower in r²SCAN than its usual form) and O₂ molecules.", "With this program's PAW files, the formation energies of some oxides, nitrides and fluorides lay 0.04 to 0.07 eV per atom from another program's in tests."], "values": {"formation energy": -3.579}, "minus_measured": {"formation energy": 0.11}, "volume_above_measured_percent": 1.3}, {"method": "r²SCAN+D3", "program": "our DFT code", "values": {"formation energy": -3.643}, "minus_measured": {"formation energy": 0.046}, "volume_above_measured_percent": 0.2, "vCPU_hours": 0.053, "longest_run": "Our DFT code, r²SCAN+D3 relaxation (5 atoms, 128 k-points, 4 steps): 18 s on 4 vCPUs (Intel Xeon)"}, {"method": "r²SCAN+D4", "program": "our DFT code", "values": {"formation energy": -3.646}, "minus_measured": {"formation energy": 0.043}, "volume_above_measured_percent": 0.5, "vCPU_hours": 0.028, "longest_run": "Our DFT code, r²SCAN+D4 single point (5 atoms, 128 k-points, spin-polarised): 15 s on 4 vCPUs (Intel Xeon)"}, {"method": "r²SCAN+rVV10", "program": "our DFT code", "values": {"formation energy": -3.666, "cohesive energy": 7.02}, "minus_measured": {"formation energy": 0.023, "cohesive energy": 0.16}, "volume_above_measured_percent": 0.2, "vCPU_hours": 0.042, "longest_run": "Our DFT code, r²SCAN+rVV10 single point with band energies (5 atoms, 128 k-points, bands at 49 k-points): 12 s on 4 vCPUs (Intel Xeon)", "notes_on_the_results": {"notes": ["Its formation energy is from bcc Ba (space group Im-3m), ω-Zr (space group P6/mmm, lower in r²SCAN+rVV10 than its usual form) and O₂ molecules."]}}, {"method": "SCAN", "program": "VASP 6.6.1", "values": {"formation energy": -3.634}, "minus_measured": {"formation energy": 0.055}, "volume_above_measured_percent": 0.9}], "hybrid functionals": [{"method": "B3LYP", "program": "our DFT code", "values": {"formation energy": -3.593}, "minus_measured": {"formation energy": 0.096}, "volume_above_measured_percent": 3.0, "vCPU_hours": 0.39, "longest_run": "Our DFT code, B3LYP single point with band energies (5 atoms, 5×5×5 k-mesh, bands at 1 k-point): 55 s on 16 vCPUs (Intel Xeon)"}, {"method": "HSE06", "program": "our DFT code", "values": {"formation energy": -3.419}, "minus_measured": {"formation energy": 0.27}, "volume_above_measured_percent": 0.1, "vCPU_hours": 0.14, "longest_run": "Our DFT code, r²SCAN relaxation (5 atoms, 128 k-points, 4 steps): 19 s on 4 vCPUs (Intel Xeon)"}, {"method": "HSE06", "program": "VASP 6.6.1", "values": {"formation energy": -3.427}, "minus_measured": {"formation energy": 0.262}, "volume_above_measured_percent": 0.2}, {"method": "HSE06+D3", "program": "our DFT code", "values": {"formation energy": -3.532}, "minus_measured": {"formation energy": 0.157}, "volume_above_measured_percent": -2.2, "vCPU_hours": 0.15, "longest_run": "Our DFT code, r²SCAN+rVV10 single point with band energies (5 atoms, 128 k-points, bands at 49 k-points): 15 s on 4 vCPUs (Intel Xeon)"}, {"method": "HSEsol", "program": "our DFT code", "values": {"formation energy": -3.516}, "minus_measured": {"formation energy": 0.173}, "volume_above_measured_percent": -2.1, "vCPU_hours": 0.17, "longest_run": "Our DFT code, HSEsol relaxation (5 atoms, 54 k-points, 5 steps): 21 s on 16 vCPUs (Intel Xeon)"}, {"method": "PBE0", "program": "our DFT code", "values": {"formation energy": -3.446}, "minus_measured": {"formation energy": 0.243}, "volume_above_measured_percent": 0.1, "vCPU_hours": 0.18, "longest_run": "Our DFT code, PBE0 relaxation (5 atoms, 54 k-points, 4 steps): 23 s on 16 vCPUs (Intel Xeon)"}, {"method": "r²SCAN0", "program": "our DFT code", "values": {"formation energy": -3.656}, "minus_measured": {"formation energy": 0.033}, "volume_above_measured_percent": -0.5, "vCPU_hours": 0.19, "longest_run": "Our DFT code, r²SCAN0 relaxation (5 atoms, 54 k-points, 4 steps): 20 s on 16 vCPUs (Intel Xeon)"}, {"method": "r²SCANh", "program": "our DFT code", "values": {"formation energy": -3.621}, "minus_measured": {"formation energy": 0.068}, "volume_above_measured_percent": 0.4, "vCPU_hours": 0.18, "longest_run": "Our DFT code, r²SCANh relaxation (5 atoms, 54 k-points, 4 steps): 20 s on 16 vCPUs (Intel Xeon)"}], "the RPA": [{"method": "RPA", "program": "VASP 6.6.1", "structure_from": "r²SCAN", "qualified_as": {"formation energy": "from hcp Zr"}, "uncertainty_of_the_calculation": {"formation energy": 0.03, "cohesive energy": 0.07}, "notes": ["The RPA's orbitals, r²SCAN's and not PBEsol's, were chosen here partly because they matched measured energies and volumes slightly better, in tests that may have included this crystal."], "values": {"formation energy": -3.59, "cohesive energy": 6.61}, "minus_measured": {"formation energy": 0.1, "cohesive energy": -0.25}}], "quantum Monte Carlo and coupled clusters": [{"method": "AFQMC", "program": "Our DFT code; VASP 6.6.1", "structure_from": "r²SCAN", "uncertainty_of_the_calculation": {"cohesive energy": 0.08}, "notes": ["Our DFT code calculated the energy by auxiliary-field quantum Monte Carlo (AFQMC) for the structure that r²SCAN relaxed, in a supercell of 10 atoms at one k-point, with a basis made from PBEsol's orbitals. VASP carried it to the infinite crystal by the random-phase approximation (RPA) on Hartree–Fock orbitals."], "values": {"cohesive energy": 6.89}, "minus_measured": {"cohesive energy": 0.03}}, {"method": "diffusion Monte Carlo", "program": "QMCPACK 4.4.0; Quantum ESPRESSO 7.5", "structure_from": "r²SCAN", "uncertainty_of_the_calculation": {"cohesive energy": 0.1}, "values": {"cohesive energy": 6.89}, "minus_measured": {"cohesive energy": 0.03}}]}, "without_a_value": [{"methods": ["AM05 in VASP"], "why": "It gave no result. The electrons did not reach self-consistency."}, {"methods": ["r²SCAN-L in VASP"], "why": "Our set-up doesn't run it."}, {"methods": ["OFR2 in VASP"], "why": "Our set-up doesn't run it."}]}